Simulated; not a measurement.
{"formula": "PbF2", "space_group": "Fm-3m", "property": "optical phonons", "units": {"highest phonon at Γ without LO–TO splitting": "cm⁻¹"}, "notes": ["A measured frequency includes anharmonicity, which a harmonic one leaves out, and a mode that the measurement doesn't see can lie higher.", "The starting structure is a measured one from the Crystallography Open Database, with 3 atoms in the primitive cell.", "A method without structure_from relaxed the crystal itself. Its time sums all of its runs on this crystal, with any search of magnetic orders. A method with structure_from starts from that ground state, whose runs its time leaves out, and so does one with relaxed_again_from, which then relaxes the crystal by its own method. Runs on elements and free atoms, which many crystals share, are mostly left out too. Machines differ, so like runs' times can differ severalfold. K-points are counted before symmetry."], "measured": [{"quantity": "highest zone-centre phonon that isn't an LO mode", "value": 257, "conditions": "by Raman scattering, on a crystal", "source": "Krishnamurthy and Soots, Canadian Journal of Physics, 1970"}], "calculated": {"learned potentials": [{"method": "PET-MAD, harmonic, on a structure that the potential relaxed and DFT didn't", "program": "the learned potential PET-MAD", "relaxed_again_from": "r²SCAN", "calculation": "harmonic phonons in a learned potential", "values": {"highest phonon at Γ without LO–TO splitting": 253}, "minus_measured": {"highest phonon at Γ without LO–TO splitting": -4}, "vCPU_hours": 0.026, "longest_run": "phonopy, phonon spectrum and thermal properties from given force constants (3 atoms): 2 s on 4 vCPUs (AMD EPYC)"}, {"method": "PET-OMAD, harmonic, on a structure that the potential relaxed and DFT didn't", "program": "the learned potential PET-OMAD", "relaxed_again_from": "r²SCAN", "calculation": "harmonic phonons in a learned potential", "values": {"highest phonon at Γ without LO–TO splitting": 239}, "minus_measured": {"highest phonon at Γ without LO–TO splitting": -18}, "vCPU_hours": 0.023, "longest_run": "phonopy, phonon spectrum and thermal properties from given force constants (3 atoms): 2 s on 4 vCPUs (AMD EPYC)"}, {"method": "PET-OMat, harmonic, on a structure that the potential relaxed and DFT didn't", "program": "the learned potential PET-OMat", "relaxed_again_from": "r²SCAN", "calculation": "harmonic phonons in a learned potential", "values": {"highest phonon at Γ without LO–TO splitting": 237}, "minus_measured": {"highest phonon at Γ without LO–TO splitting": -20}, "vCPU_hours": 0.021, "longest_run": "phonopy, phonon spectrum and thermal properties from given force constants (3 atoms): 2 s on 4 vCPUs (AMD EPYC)"}], "the local density approximation": [{"method": "LDA", "program": "our DFT code", "structure_from": "LDA", "calculation": "lattice dynamics at Γ", "values": {"highest phonon at Γ without LO–TO splitting": 260}, "minus_measured": {"highest phonon at Γ without LO–TO splitting": 3}, "vCPU_hours": 0.0033, "longest_run": "Our DFT code, LDA DFPT Γ-point phonons with their ground state (3 atoms, 6×6×6 k-mesh): 3 s on 4 vCPUs (Intel Xeon)"}], "GGAs": [{"method": "AM05", "program": "VASP 6.6.1", "structure_from": "AM05", "calculation": "lattice dynamics at Γ", "values": {"highest phonon at Γ without LO–TO splitting": 242}, "minus_measured": {"highest phonon at Γ without LO–TO splitting": -15}}, {"method": "BLYP", "program": "our DFT code", "structure_from": "BLYP", "calculation": "lattice dynamics at Γ", "values": {"highest phonon at Γ without LO–TO splitting": 232}, "minus_measured": {"highest phonon at Γ without LO–TO splitting": -25}, "vCPU_hours": 0.0033, "longest_run": "Our DFT code, BLYP DFPT Γ-point phonons with their ground state (3 atoms, 6×6×6 k-mesh): 3 s on 4 vCPUs (Intel Xeon)"}, {"method": "PBE", "program": "our DFT code", "structure_from": "PBE", "calculation": "lattice dynamics at Γ", "values": {"highest phonon at Γ without LO–TO splitting": 236}, "minus_measured": {"highest phonon at Γ without LO–TO splitting": -21}, "vCPU_hours": 0.0056, "longest_run": "Our DFT code, PBE DFPT Γ-point phonons with their ground state (3 atoms, 6×6×6 k-mesh): 5 s on 4 vCPUs (Intel Xeon)"}, {"method": "PBEsol", "program": "our DFT code", "structure_from": "PBEsol", "calculation": "lattice dynamics at Γ", "values": {"highest phonon at Γ without LO–TO splitting": 248}, "minus_measured": {"highest phonon at Γ without LO–TO splitting": -9}, "vCPU_hours": 0.0044, "longest_run": "Our DFT code, PBEsol DFPT Γ-point phonons with their ground state (3 atoms, 6×6×6 k-mesh): 4 s on 4 vCPUs (Intel Xeon)"}, {"method": "revPBE", "program": "our DFT code", "structure_from": "revPBE", "calculation": "lattice dynamics at Γ", "values": {"highest phonon at Γ without LO–TO splitting": 227}, "minus_measured": {"highest phonon at Γ without LO–TO splitting": -30}, "vCPU_hours": 0.0044, "longest_run": "Our DFT code, revPBE DFPT Γ-point phonons with their ground state (3 atoms, 6×6×6 k-mesh): 4 s on 4 vCPUs (Intel Xeon)"}, {"method": "RPBE", "program": "our DFT code", "structure_from": "RPBE", "calculation": "lattice dynamics at Γ", "values": {"highest phonon at Γ without LO–TO splitting": 224}, "minus_measured": {"highest phonon at Γ without LO–TO splitting": -33}, "vCPU_hours": 0.0044, "longest_run": "Our DFT code, RPBE DFPT Γ-point phonons with their ground state (3 atoms, 6×6×6 k-mesh): 4 s on 4 vCPUs (Intel Xeon)"}], "GGAs with dispersion forces": [{"method": "BEEF-vdW", "program": "VASP 6.6.1", "structure_from": "BEEF-vdW", "calculation": "lattice dynamics at Γ", "values": {"highest phonon at Γ without LO–TO splitting": 234}, "minus_measured": {"highest phonon at Γ without LO–TO splitting": -23}}, {"method": "optB86b-vdW", "program": "VASP 6.6.1", "structure_from": "optB86b-vdW", "calculation": "lattice dynamics at Γ", "values": {"highest phonon at Γ without LO–TO splitting": 249}, "minus_measured": {"highest phonon at Γ without LO–TO splitting": -8}}, {"method": "optB88-vdW", "program": "VASP 6.6.1", "structure_from": "optB88-vdW", "calculation": "lattice dynamics at Γ", "values": {"highest phonon at Γ without LO–TO splitting": 249}, "minus_measured": {"highest phonon at Γ without LO–TO splitting": -8}}, {"method": "PBE+D3", "program": "our DFT code", "structure_from": "PBE+D3", "calculation": "lattice dynamics at Γ", "values": {"highest phonon at Γ without LO–TO splitting": 245}, "minus_measured": {"highest phonon at Γ without LO–TO splitting": -12}, "vCPU_hours": 0.0089, "longest_run": "Our DFT code, PBE+D3 DFPT Γ-point phonons with their ground state (3 atoms, 6×6×6 k-mesh): 8 s on 4 vCPUs (Intel Xeon)"}, {"method": "rev-vdW-DF2", "program": "VASP 6.6.1", "structure_from": "rev-vdW-DF2", "calculation": "lattice dynamics at Γ", "values": {"highest phonon at Γ without LO–TO splitting": 247}, "minus_measured": {"highest phonon at Γ without LO–TO splitting": -10}}, {"method": "revPBE+D3", "program": "our DFT code", "structure_from": "revPBE+D3", "calculation": "lattice dynamics at Γ", "values": {"highest phonon at Γ without LO–TO splitting": 242}, "minus_measured": {"highest phonon at Γ without LO–TO splitting": -15}, "vCPU_hours": 0.0022, "longest_run": "Our DFT code, revPBE+D3 DFPT Γ-point phonons with their ground state (3 atoms, 6×6×6 k-mesh): 2 s on 4 vCPUs (Intel Xeon)"}, {"method": "rVV10", "program": "VASP 6.6.1", "structure_from": "rVV10", "calculation": "lattice dynamics at Γ", "values": {"highest phonon at Γ without LO–TO splitting": 249}, "minus_measured": {"highest phonon at Γ without LO–TO splitting": -8}}, {"method": "vdW-DF-cx", "program": "VASP 6.6.1", "structure_from": "vdW-DF-cx", "calculation": "lattice dynamics at Γ", "values": {"highest phonon at Γ without LO–TO splitting": 250}, "minus_measured": {"highest phonon at Γ without LO–TO splitting": -7}}, {"method": "vdW-DF2", "program": "VASP 6.6.1", "structure_from": "vdW-DF2", "calculation": "lattice dynamics at Γ", "values": {"highest phonon at Γ without LO–TO splitting": 238}, "minus_measured": {"highest phonon at Γ without LO–TO splitting": -19}}, {"method": "vdW-DF3-opt2", "program": "VASP 6.6.1", "structure_from": "vdW-DF3-opt2", "calculation": "lattice dynamics at Γ", "values": {"highest phonon at Γ without LO–TO splitting": 248}, "minus_measured": {"highest phonon at Γ without LO–TO splitting": -9}}], "meta-GGAs": [{"method": "LAK", "program": "VASP 6.6.1", "structure_from": "LAK", "calculation": "lattice dynamics at Γ", "values": {"highest phonon at Γ without LO–TO splitting": 247}, "minus_measured": {"highest phonon at Γ without LO–TO splitting": -10}}, {"method": "MS2", "program": "VASP 6.6.1", "structure_from": "MS2", "calculation": "lattice dynamics at Γ", "values": {"highest phonon at Γ without LO–TO splitting": 249}, "minus_measured": {"highest phonon at Γ without LO–TO splitting": -8}}, {"method": "OFR2", "program": "VASP 6.6.1", "structure_from": "OFR2", "calculation": "lattice dynamics at Γ", "values": {"highest phonon at Γ without LO–TO splitting": 251}, "minus_measured": {"highest phonon at Γ without LO–TO splitting": -6}}, {"method": "revTPSS", "program": "VASP 6.6.1", "structure_from": "revTPSS", "calculation": "lattice dynamics at Γ", "values": {"highest phonon at Γ without LO–TO splitting": 244}, "minus_measured": {"highest phonon at Γ without LO–TO splitting": -13}}, {"method": "r²SCAN", "program": "our DFT code", "structure_from": "r²SCAN", "calculation": "lattice dynamics at Γ", "values": {"highest phonon at Γ without LO–TO splitting": 250}, "minus_measured": {"highest phonon at Γ without LO–TO splitting": -7}, "vCPU_hours": 0.013, "longest_run": "Our DFT code, r²SCAN DFPT Γ-point phonons with their ground state (3 atoms, 6×6×6 k-mesh): 12 s on 4 vCPUs (Intel Xeon)"}, {"method": "r²SCAN+D3", "program": "our DFT code", "structure_from": "r²SCAN+D3", "calculation": "lattice dynamics at Γ", "values": {"highest phonon at Γ without LO–TO splitting": 254}, "minus_measured": {"highest phonon at Γ without LO–TO splitting": -3}, "vCPU_hours": 0.012, "longest_run": "Our DFT code, r²SCAN+D3 DFPT Γ-point phonons with their ground state (3 atoms, 6×6×6 k-mesh): 11 s on 4 vCPUs (Intel Xeon)"}, {"method": "r²SCAN+D4", "program": "our DFT code", "structure_from": "r²SCAN+D4", "calculation": "lattice dynamics at Γ", "values": {"highest phonon at Γ without LO–TO splitting": 245}, "minus_measured": {"highest phonon at Γ without LO–TO splitting": -12}, "vCPU_hours": 0.0067, "longest_run": "Our DFT code, r²SCAN+D4 finite-difference Γ-point phonons with their ground state (3 atoms, 6×6×6 k-mesh): 6 s on 4 vCPUs (Intel Xeon)"}, {"method": "r²SCAN+rVV10", "program": "our DFT code", "structure_from": "r²SCAN+rVV10", "calculation": "lattice dynamics at Γ", "values": {"highest phonon at Γ without LO–TO splitting": 256}, "minus_measured": {"highest phonon at Γ without LO–TO splitting": -1}, "vCPU_hours": 0.019, "longest_run": "Our DFT code, r²SCAN+rVV10 finite-difference Γ-point phonons with their ground state (3 atoms, 6×6×6 k-mesh): 17 s on 4 vCPUs (Intel Xeon)"}, {"method": "r²SCAN-L", "program": "VASP 6.6.1", "structure_from": "r²SCAN-L", "calculation": "lattice dynamics at Γ", "values": {"highest phonon at Γ without LO–TO splitting": 244}, "minus_measured": {"highest phonon at Γ without LO–TO splitting": -13}}, {"method": "SCAN", "program": "VASP 6.6.1", "structure_from": "SCAN", "calculation": "lattice dynamics at Γ", "values": {"highest phonon at Γ without LO–TO splitting": 254}, "minus_measured": {"highest phonon at Γ without LO–TO splitting": -3}}], "hybrid functionals": [{"method": "B3LYP", "program": "our DFT code", "structure_from": "B3LYP", "calculation": "lattice dynamics at Γ", "values": {"highest phonon at Γ without LO–TO splitting": 239}, "minus_measured": {"highest phonon at Γ without LO–TO splitting": -18}, "vCPU_hours": 0.24, "longest_run": "Our DFT code, B3LYP DFPT Γ-point phonons with their ground state (3 atoms, 6×6×6 k-mesh): 54 s on 16 vCPUs (Intel Xeon)"}, {"method": "HSE06", "program": "our DFT code", "structure_from": "HSE06", "calculation": "lattice dynamics at Γ", "values": {"highest phonon at Γ without LO–TO splitting": 242}, "minus_measured": {"highest phonon at Γ without LO–TO splitting": -15}, "vCPU_hours": 0.34, "longest_run": "Our DFT code, HSE06 DFPT Γ-point phonons with their ground state (3 atoms, 6×6×6 k-mesh): 76 s on 16 vCPUs (Intel Xeon)"}, {"method": "HSE06+D3", "program": "our DFT code", "structure_from": "HSE06+D3", "calculation": "lattice dynamics at Γ", "values": {"highest phonon at Γ without LO–TO splitting": 252}, "minus_measured": {"highest phonon at Γ without LO–TO splitting": -5}, "vCPU_hours": 0.089, "longest_run": "Our DFT code, HSE06+D3 DFPT Γ-point phonons with their ground state (3 atoms, 6×6×6 k-mesh): 20 s on 16 vCPUs (Intel Xeon)"}, {"method": "HSEsol", "program": "our DFT code", "structure_from": "HSEsol", "calculation": "lattice dynamics at Γ", "values": {"highest phonon at Γ without LO–TO splitting": 251}, "minus_measured": {"highest phonon at Γ without LO–TO splitting": -6}, "vCPU_hours": 0.1, "longest_run": "Our DFT code, HSEsol DFPT Γ-point phonons with their ground state (3 atoms, 6×6×6 k-mesh): 23 s on 16 vCPUs (Intel Xeon)"}, {"method": "PBE0", "program": "our DFT code", "structure_from": "PBE0", "calculation": "lattice dynamics at Γ", "values": {"highest phonon at Γ without LO–TO splitting": 243}, "minus_measured": {"highest phonon at Γ without LO–TO splitting": -14}, "vCPU_hours": 0.24, "longest_run": "Our DFT code, PBE0 DFPT Γ-point phonons with their ground state (3 atoms, 6×6×6 k-mesh): 53 s on 16 vCPUs (Intel Xeon)"}, {"method": "r²SCAN0", "program": "our DFT code", "structure_from": "r²SCAN0", "calculation": "lattice dynamics at Γ", "values": {"highest phonon at Γ without LO–TO splitting": 251}, "minus_measured": {"highest phonon at Γ without LO–TO splitting": -6}, "vCPU_hours": 0.42, "longest_run": "Our DFT code, r²SCAN0 DFPT Γ-point phonons with their ground state (3 atoms, 6×6×6 k-mesh): 95 s on 16 vCPUs (Intel Xeon)"}, {"method": "r²SCANh", "program": "our DFT code", "structure_from": "r²SCANh", "calculation": "lattice dynamics at Γ", "values": {"highest phonon at Γ without LO–TO splitting": 251}, "minus_measured": {"highest phonon at Γ without LO–TO splitting": -6}, "vCPU_hours": 0.098, "longest_run": "Our DFT code, r²SCANh DFPT Γ-point phonons with their ground state (3 atoms, 6×6×6 k-mesh): 22 s on 16 vCPUs (Intel Xeon)"}]}}